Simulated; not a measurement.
{"formula": "LuFeO3", "space_group": "Pnma", "property": "magnetic order and moments", "units": {}, "notes": ["A real order can be non-collinear, or repeat over a longer distance than any of the few arrangements that are calculated.", "A calculated order is given here only by its sort, so an antiferromagnetic one may have another pattern than the measured one.", "The measured volume is a single paper's, mostly at room temperature, and other papers' can differ from it by 1 or 2%.", "The starting structure is a measured one from the Crystallography Open Database, with 20 atoms in the primitive cell.", "The ground states with a U are in r²SCAN+U (U = 2.5 eV on Fe) and PBE+U (U = 3.5 eV on Fe).", "Each ground state has the lowest of a few collinear magnetic orders, which needn't be the real crystal's.", "A method without structure_from relaxed the crystal itself. Its time sums all of its runs on this crystal, with any search of magnetic orders. A method with structure_from starts from that ground state, whose runs its time leaves out, and so does one with relaxed_again_from, which then relaxes the crystal by its own method. Runs on elements and free atoms, which many crystals share, are mostly left out too. Machines differ, so like runs' times can differ severalfold. K-points are counted before symmetry."], "measured": [{"quantity": "magnetic order", "value": "antiferromagnetic", "conditions": "canted, with a weak net moment", "source": "quoted by Nikitin et al., arXiv:1808.01269, 2018"}], "calculated": {"the local density approximation": [{"method": "LDA, among collinear orders", "program": "our DFT code", "notes": ["The ground state's runs didn't search the filling of the open d or f shell, so a state of lower energy, perhaps with a gap, may have been missed."], "values": {"magnetic order": "ferromagnetic"}, "volume_above_measured_percent": -13.0, "vCPU_hours": 4.9, "longest_run": "Our DFT code, LDA single point (40 atoms, 256 k-points, spin-polarised): 1.9 min on 16 vCPUs (AMD EPYC)"}], "GGAs": [{"method": "AM05, among collinear orders", "program": "VASP 6.6.1", "values": {"magnetic order": "antiferromagnetic"}, "volume_above_measured_percent": -1.8}, {"method": "BLYP, among collinear orders", "program": "our DFT code", "values": {"magnetic order": "antiferromagnetic"}, "volume_above_measured_percent": 5.3, "vCPU_hours": 4.1, "longest_run": "Our DFT code, BLYP relaxation (40 atoms, 100 k-points, spin-polarised, 11 steps): 2.6 min on 16 vCPUs (AMD EPYC)"}, {"method": "PBE, among collinear orders", "program": "VASP 6.6.1", "values": {"magnetic order": "antiferromagnetic"}, "volume_above_measured_percent": 2.3}, {"method": "PBE, among collinear orders", "program": "our DFT code", "values": {"magnetic order": "antiferromagnetic"}, "volume_above_measured_percent": 1.8, "vCPU_hours": 3.1, "longest_run": "Our DFT code, PBE relaxation (20 atoms, 200 k-points, spin-polarised, 9 steps): 65 s on 16 vCPUs (Intel Xeon)"}, {"method": "PBEsol, among collinear orders", "program": "our DFT code", "values": {"magnetic order": "antiferromagnetic"}, "volume_above_measured_percent": -2.5, "vCPU_hours": 5.7, "longest_run": "Our DFT code, PBEsol relaxation (40 atoms, 96 k-points, spin-polarised, 8 steps): 2.3 min on 16 vCPUs (AMD EPYC)"}, {"method": "PBEsol, among collinear orders", "program": "VASP 6.6.1", "values": {"magnetic order": "antiferromagnetic"}, "volume_above_measured_percent": -2.1}, {"method": "revPBE, among collinear orders", "program": "our DFT code", "values": {"magnetic order": "antiferromagnetic"}, "volume_above_measured_percent": 4.2, "vCPU_hours": 2.9, "longest_run": "Our DFT code, revPBE relaxation (20 atoms, 420 k-points, spin-polarised, 5 steps): 49 s on 16 vCPUs (AMD EPYC)"}, {"method": "RPBE, among collinear orders", "program": "our DFT code", "qualified_as": {"magnetic order": "its energy against the other sort of order wasn't established"}, "caution": "Some of these results are doubtful; see the notes after them.", "values": {"magnetic order": "antiferromagnetic"}, "volume_above_measured_percent": 5.1, "vCPU_hours": 2.4, "longest_run": "Our DFT code, RPBE single point (40 atoms, 50 k-points, spin-polarised, light settings): 42 s on 16 vCPUs (AMD EPYC)", "notes_on_the_results": {"notes": ["Parallel spins stay a metal, where this order has a gap. They may have missed a filling of the orbitals that would give them one too, so the difference between the two may not be a coupling of the spins, and isn't counted as one."]}}], "GGAs with dispersion forces": [{"method": "BEEF-vdW, among collinear orders", "program": "VASP 6.6.1", "values": {"magnetic order": "antiferromagnetic"}, "volume_above_measured_percent": 3.8}, {"method": "optB86b-vdW, among collinear orders", "program": "VASP 6.6.1", "values": {"magnetic order": "antiferromagnetic"}, "volume_above_measured_percent": -0.5}, {"method": "optB88-vdW, among collinear orders", "program": "VASP 6.6.1", "values": {"magnetic order": "antiferromagnetic"}, "volume_above_measured_percent": 0.6}, {"method": "PBE+D3, among collinear orders", "program": "our DFT code", "values": {"magnetic order": "antiferromagnetic"}, "volume_above_measured_percent": 0.0, "vCPU_hours": 4.0, "longest_run": "Our DFT code, PBE+D3 relaxation (20 atoms, 200 k-points, spin-polarised, 12 steps): 2.8 min on 16 vCPUs (AMD EPYC)"}, {"method": "rev-vdW-DF2, among collinear orders", "program": "VASP 6.6.1", "values": {"magnetic order": "antiferromagnetic"}, "volume_above_measured_percent": -0.2}, {"method": "revPBE+D3, among collinear orders", "program": "our DFT code", "values": {"magnetic order": "antiferromagnetic"}, "volume_above_measured_percent": 0.5, "vCPU_hours": 3.3, "longest_run": "Our DFT code, revPBE+D3 single point (20 atoms, 96 k-points, spin-polarised, light settings): 50 s on 4 vCPUs (Intel Xeon)"}, {"method": "rVV10, among collinear orders", "program": "VASP 6.6.1", "values": {"magnetic order": "antiferromagnetic"}, "volume_above_measured_percent": 3.0}, {"method": "vdW-DF-cx, among collinear orders", "program": "VASP 6.6.1", "values": {"magnetic order": "antiferromagnetic"}, "volume_above_measured_percent": -1.5}, {"method": "vdW-DF2, among collinear orders", "program": "VASP 6.6.1", "values": {"magnetic order": "antiferromagnetic"}, "volume_above_measured_percent": 7.5}, {"method": "vdW-DF3-opt2, among collinear orders", "program": "VASP 6.6.1", "values": {"magnetic order": "antiferromagnetic"}, "volume_above_measured_percent": -0.7}], "meta-GGAs": [{"method": "LAK, among collinear orders", "program": "VASP 6.6.1", "values": {"magnetic order": "antiferromagnetic"}, "volume_above_measured_percent": 2.4}, {"method": "r²SCAN+D3, among collinear orders", "program": "our DFT code", "values": {"magnetic order": "antiferromagnetic"}, "volume_above_measured_percent": -1.3, "vCPU_hours": 1.8, "longest_run": "Our DFT code, r²SCAN+D3 single point with band energies (20 atoms, 200 k-points, bands at 101 k-points, spin-polarised): 40 s on 16 vCPUs (AMD EPYC)"}, {"method": "r²SCAN+D4, among collinear orders", "program": "our DFT code", "values": {"magnetic order": "antiferromagnetic"}, "volume_above_measured_percent": -1.1, "vCPU_hours": 1.8, "longest_run": "Our DFT code, r²SCAN+D4 single point (40 atoms, 32 k-points, spin-polarised, light settings): 33 s on 16 vCPUs (AMD EPYC)"}, {"method": "r²SCAN+rVV10, among collinear orders", "program": "our DFT code", "values": {"magnetic order": "antiferromagnetic"}, "volume_above_measured_percent": -1.4, "vCPU_hours": 1.8, "longest_run": "Our DFT code, r²SCAN+rVV10 single point with band energies (20 atoms, 200 k-points, bands at 101 k-points, spin-polarised): 35 s on 16 vCPUs (AMD EPYC)"}, {"method": "r²SCAN, among collinear orders", "program": "our DFT code", "values": {"magnetic order": "antiferromagnetic"}, "volume_above_measured_percent": -0.5, "vCPU_hours": 2.2, "longest_run": "Our DFT code, r²SCAN single point with band energies (20 atoms, 200 k-points, bands at 101 k-points, spin-polarised): 64 s on 16 vCPUs (Intel Xeon)"}, {"method": "r²SCAN, among collinear orders", "program": "VASP 6.6.1", "values": {"magnetic order": "antiferromagnetic"}, "volume_above_measured_percent": -0.2}], "functionals with a Hubbard U": [{"method": "PBE+U, among collinear orders", "program": "our DFT code", "values": {"magnetic order": "antiferromagnetic"}, "volume_above_measured_percent": 3.3, "vCPU_hours": 1.8, "longest_run": "Our DFT code, PBE+U single point (40 atoms, 32 k-points, spin-polarised, light settings): 62 s on 4 vCPUs (Intel Xeon)"}, {"method": "r²SCAN+U, among collinear orders", "program": "our DFT code", "values": {"magnetic order": "antiferromagnetic"}, "volume_above_measured_percent": 0.2, "vCPU_hours": 2.1, "longest_run": "Our DFT code, r²SCAN+U relaxation (20 atoms, 200 k-points, spin-polarised, 10 steps): 77 s on 16 vCPUs (AMD EPYC)"}], "hybrid functionals": [{"method": "B3LYP, among a few collinear orders from r²SCAN's search", "program": "our DFT code", "values": {"magnetic order": "antiferromagnetic"}, "volume_above_measured_percent": 2.8, "vCPU_hours": 4.9, "longest_run": "Our DFT code, B3LYP single point (20 atoms, 24 k-points, spin-polarised): 2.2 min on 16 vCPUs (AMD EPYC)"}, {"method": "HSE06+D3, among a few collinear orders from r²SCAN's search", "program": "our DFT code", "values": {"magnetic order": "antiferromagnetic"}, "volume_above_measured_percent": -1.9, "vCPU_hours": 4.6, "longest_run": "Our DFT code, HSE06+D3 single point (20 atoms, 24 k-points, spin-polarised): 2.6 min on 16 vCPUs (AMD EPYC)"}, {"method": "HSE06, among a few collinear orders from r²SCAN's search", "program": "our DFT code", "values": {"magnetic order": "antiferromagnetic"}, "volume_above_measured_percent": 0.1, "vCPU_hours": 7.1, "longest_run": "Our DFT code, HSE06 single point (20 atoms, 24 k-points, spin-polarised): 7.2 min on 16 vCPUs (AMD EPYC)"}, {"method": "HSEsol, among a few collinear orders from r²SCAN's search", "program": "our DFT code", "values": {"magnetic order": "antiferromagnetic"}, "volume_above_measured_percent": -2.5, "vCPU_hours": 9.2, "longest_run": "Our DFT code, HSEsol relaxation (20 atoms, 24 k-points, spin-polarised, 6 steps): 7.6 min on 16 vCPUs (AMD EPYC)"}, {"method": "PBE0, among a few collinear orders from r²SCAN's search", "program": "our DFT code", "values": {"magnetic order": "antiferromagnetic"}, "volume_above_measured_percent": 0.1, "vCPU_hours": 4.8, "longest_run": "Our DFT code, PBE0 relaxation (20 atoms, 24 k-points, spin-polarised, 5 steps): 2.1 min on 16 vCPUs (AMD EPYC)"}, {"method": "r²SCAN0, among a few collinear orders from r²SCAN's search", "program": "our DFT code", "values": {"magnetic order": "antiferromagnetic"}, "volume_above_measured_percent": -1.2, "vCPU_hours": 6.1, "longest_run": "Our DFT code, r²SCAN0 single point (20 atoms, 24 k-points, spin-polarised): 4.5 min on 16 vCPUs (Intel Xeon)"}, {"method": "r²SCANh, among a few collinear orders from r²SCAN's search", "program": "our DFT code", "values": {"magnetic order": "antiferromagnetic"}, "volume_above_measured_percent": -0.8, "vCPU_hours": 4.8, "longest_run": "Our DFT code, r²SCANh single point (20 atoms, 24 k-points, spin-polarised): 3.2 min on 16 vCPUs (AMD EPYC)"}]}, "without_a_value": [{"methods": ["r²SCAN in ABINIT"]}, {"methods": ["SCAN in VASP"], "why": "Our set-up doesn't run it."}, {"methods": ["revTPSS in VASP"], "why": "Our set-up doesn't run it."}, {"methods": ["r²SCAN-L in VASP"], "why": "Our set-up doesn't run it."}, {"methods": ["OFR2 in VASP"], "why": "Our set-up doesn't run it."}]}